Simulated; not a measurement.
{"formula": "TiB2", "space_group": "P6/mmm", "property": "cell", "units": {"volume": "Å³ per atom", "a": "Å", "c": "Å"}, "notes": ["The measured volume is a single paper's, mostly at room temperature, and other papers' can differ from it by 1 or 2%.", "A calculated cell leaves out zero-point and thermal expansion, unless its method names them.", "The starting structure is a measured one from the Crystallography Open Database, with 3 atoms in the primitive cell.", "A method without structure_from relaxed the crystal itself. Its time sums all of its runs on this crystal, with any search of magnetic orders. A method with structure_from starts from that ground state, whose runs its time leaves out, and so does one with relaxed_again_from, which then relaxes the crystal by its own method. Runs on elements and free atoms, which many crystals share, are mostly left out too. Machines differ, so like runs' times can differ severalfold. K-points are counted before symmetry."], "measured": [{"quantity": "volume", "value": 8.55, "conditions": "at an unlisted temperature", "source": "Möhr et al., Zeitschrift für anorganische und allgemeine Chemie, 1996; COD 2002799"}, {"quantity": "a", "value": 3.029, "conditions": "at an unlisted temperature", "source": "Möhr et al., Zeitschrift für anorganische und allgemeine Chemie, 1996; COD 2002799"}, {"quantity": "c", "value": 3.228, "conditions": "at an unlisted temperature", "source": "Möhr et al., Zeitschrift für anorganische und allgemeine Chemie, 1996; COD 2002799"}], "calculated": {"learned potentials": [{"method": "MACE-MPA-0 (a learned potential that was trained on PBE), at its own relaxed structure and not DFT's", "program": "UPET 0.3.1; MACE 0.3.16; ASE 3.30", "calculation": "a look by learned potentials", "values": {"volume": 8.55}, "minus_measured": {"volume": 0.0}, "vCPU_hours": 0.19, "longest_run": "The learned potentials MACE-MPA-0, PET-MAD, PET-OMat and PET-OMATPES, relaxation in each (2 atoms): 41 s on 4 vCPUs (AMD EPYC)", "time_is_shared_with": ["PET-MAD", "PET-OMATPES", "PET-OMat"]}, {"method": "PET-MAD (a learned potential that was trained on r²SCAN), at its own relaxed structure and not DFT's", "program": "UPET 0.3.1; MACE 0.3.16; ASE 3.30", "calculation": "a look by learned potentials", "values": {"volume": 8.54}, "minus_measured": {"volume": -0.01}, "vCPU_hours": 0.19, "longest_run": "The learned potentials MACE-MPA-0, PET-MAD, PET-OMat and PET-OMATPES, relaxation in each (2 atoms): 41 s on 4 vCPUs (AMD EPYC)", "time_is_shared_with": ["PET-OMATPES", "PET-OMat", "MACE-MPA-0"]}, {"method": "PET-OMat (a learned potential that was trained on PBE), at its own relaxed structure and not DFT's", "program": "UPET 0.3.1; MACE 0.3.16; ASE 3.30", "calculation": "a look by learned potentials", "values": {"volume": 8.57}, "minus_measured": {"volume": 0.02}, "vCPU_hours": 0.19, "longest_run": "The learned potentials MACE-MPA-0, PET-MAD, PET-OMat and PET-OMATPES, relaxation in each (2 atoms): 41 s on 4 vCPUs (AMD EPYC)", "time_is_shared_with": ["PET-MAD", "PET-OMATPES", "MACE-MPA-0"]}, {"method": "PET-OMATPES (a learned potential that was trained on r²SCAN), at its own relaxed structure and not DFT's", "program": "UPET 0.3.1; MACE 0.3.16; ASE 3.30", "calculation": "a look by learned potentials", "values": {"volume": 8.54}, "minus_measured": {"volume": -0.01}, "vCPU_hours": 0.19, "longest_run": "The learned potentials MACE-MPA-0, PET-MAD, PET-OMat and PET-OMATPES, relaxation in each (2 atoms): 41 s on 4 vCPUs (AMD EPYC)", "time_is_shared_with": ["PET-MAD", "PET-OMat", "MACE-MPA-0"]}], "the local density approximation": [{"method": "LDA", "program": "our DFT code", "values": {"volume": 8.17, "a": 2.994, "c": 3.159}, "minus_measured": {"volume": -0.38, "a": -0.035, "c": -0.069}, "volume_above_measured_percent": -4.4, "vCPU_hours": 0.034, "longest_run": "Our DFT code, LDA relaxation (3 atoms, 10,164 k-points, 4 steps): 8 s on 4 vCPUs (AMD EPYC)"}], "GGAs": [{"method": "AM05", "program": "VASP 6.6.1", "values": {"volume": 8.34, "a": 3.016, "c": 3.176}, "minus_measured": {"volume": -0.21, "a": -0.013, "c": -0.052}, "volume_above_measured_percent": -2.4}, {"method": "BLYP", "program": "our DFT code", "values": {"volume": 8.79, "a": 3.043, "c": 3.29}, "minus_measured": {"volume": 0.24, "a": 0.014, "c": 0.062}, "volume_above_measured_percent": 2.9, "vCPU_hours": 0.037, "longest_run": "Our DFT code, BLYP relaxation (3 atoms, 9,680 k-points, 5 steps): 12 s on 4 vCPUs (AMD EPYC)"}, {"method": "PBE", "program": "VASP 6.6.1", "values": {"volume": 8.55, "a": 3.032, "c": 3.224}, "minus_measured": {"volume": 0.0, "a": 0.003, "c": -0.004}, "volume_above_measured_percent": 0.0}, {"method": "PBE", "program": "our DFT code", "values": {"volume": 8.56, "a": 3.032, "c": 3.224}, "minus_measured": {"volume": 0.01, "a": 0.003, "c": -0.004}, "volume_above_measured_percent": 0.1, "vCPU_hours": 0.037, "longest_run": "Our DFT code, PBE relaxation (3 atoms, 10,164 k-points, 5 steps): 10 s on 4 vCPUs (AMD EPYC)"}, {"method": "PBEsol", "program": "our DFT code", "values": {"volume": 8.37, "a": 3.017, "c": 3.185}, "minus_measured": {"volume": -0.18, "a": -0.012, "c": -0.043}, "volume_above_measured_percent": -2.1, "vCPU_hours": 0.041, "longest_run": "Our DFT code, PBEsol relaxation (3 atoms, 10,164 k-points, 4 steps): 16 s on 4 vCPUs (Intel Xeon)"}, {"method": "PBEsol", "program": "VASP 6.6.1", "values": {"volume": 8.37, "a": 3.017, "c": 3.186}, "minus_measured": {"volume": -0.18, "a": -0.012, "c": -0.042}, "volume_above_measured_percent": -2.1}, {"method": "revPBE", "program": "our DFT code", "values": {"volume": 8.67, "a": 3.045, "c": 3.241}, "minus_measured": {"volume": 0.12, "a": 0.016, "c": 0.013}, "volume_above_measured_percent": 1.5, "vCPU_hours": 0.036, "longest_run": "Our DFT code, revPBE relaxation (3 atoms, 9,680 k-points, 5 steps): 12 s on 4 vCPUs (AMD EPYC)"}, {"method": "RPBE", "program": "our DFT code", "values": {"volume": 8.71, "a": 3.049, "c": 3.247}, "minus_measured": {"volume": 0.16, "a": 0.02, "c": 0.019}, "volume_above_measured_percent": 1.9, "vCPU_hours": 0.039, "longest_run": "Our DFT code, RPBE relaxation (3 atoms, 9,680 k-points, 5 steps): 12 s on 4 vCPUs (AMD EPYC)"}, {"method": "PBEsol, at 300 K with vibrations, on the crystal relaxed again in that", "program": "Our DFT code; the learned potential PET-OMAD; the learned potential PET-MAD; the learned potential PET-OMat", "relaxed_again_from": "r²SCAN", "calculation": "quasi-harmonic phonons", "notes": ["Learned potentials only chose its wavevectors and screened its stability."], "values": {"volume": 8.46}, "details": {"volume": "and 8.37 without them"}, "minus_measured": {"volume": -0.09}, "vCPU_hours": 2.4, "longest_run": "Our DFT code, PBEsol single point (18 atoms, 192 k-points): 34 s on 4 vCPUs (Intel Xeon)"}], "GGAs with dispersion forces": [{"method": "BEEF-vdW", "program": "VASP 6.6.1", "values": {"volume": 8.54, "a": 3.03, "c": 3.223}, "minus_measured": {"volume": -0.01, "a": 0.001, "c": -0.005}, "volume_above_measured_percent": -0.1}, {"method": "optB86b-vdW", "program": "VASP 6.6.1", "values": {"volume": 8.5, "a": 3.027, "c": 3.215}, "minus_measured": {"volume": -0.05, "a": -0.002, "c": -0.013}, "volume_above_measured_percent": -0.5}, {"method": "optB88-vdW", "program": "VASP 6.6.1", "values": {"volume": 8.57, "a": 3.028, "c": 3.239}, "minus_measured": {"volume": 0.02, "a": -0.001, "c": 0.011}, "volume_above_measured_percent": 0.3}, {"method": "PBE+D3", "program": "our DFT code", "values": {"volume": 8.28, "a": 3.004, "c": 3.181}, "minus_measured": {"volume": -0.27, "a": -0.025, "c": -0.047}, "volume_above_measured_percent": -3.1, "vCPU_hours": 0.039, "longest_run": "Our DFT code, PBE+D3 relaxation (3 atoms, 10,164 k-points, 4 steps): 10 s on 4 vCPUs (AMD EPYC)"}, {"method": "rev-vdW-DF2", "program": "VASP 6.6.1", "values": {"volume": 8.49, "a": 3.025, "c": 3.215}, "minus_measured": {"volume": -0.06, "a": -0.004, "c": -0.013}, "volume_above_measured_percent": -0.7}, {"method": "revPBE+D3", "program": "our DFT code", "values": {"volume": 8.14, "a": 2.989, "c": 3.157}, "minus_measured": {"volume": -0.41, "a": -0.04, "c": -0.071}, "volume_above_measured_percent": -4.8, "vCPU_hours": 0.041, "longest_run": "Our DFT code, revPBE+D3 relaxation (3 atoms, 10,164 k-points, 4 steps): 17 s on 4 vCPUs (Intel Xeon)"}, {"method": "rVV10", "program": "VASP 6.6.1", "values": {"volume": 8.59, "a": 3.032, "c": 3.238}, "minus_measured": {"volume": 0.04, "a": 0.003, "c": 0.01}, "volume_above_measured_percent": 0.5}, {"method": "vdW-DF-cx", "program": "VASP 6.6.1", "values": {"volume": 8.47, "a": 3.027, "c": 3.202}, "minus_measured": {"volume": -0.08, "a": -0.002, "c": -0.026}, "volume_above_measured_percent": -0.9}, {"method": "vdW-DF2", "program": "VASP 6.6.1", "values": {"volume": 8.83, "a": 3.044, "c": 3.303}, "minus_measured": {"volume": 0.28, "a": 0.015, "c": 0.075}, "volume_above_measured_percent": 3.3}, {"method": "vdW-DF3-opt2", "program": "VASP 6.6.1", "values": {"volume": 8.46, "a": 3.022, "c": 3.21}, "minus_measured": {"volume": -0.09, "a": -0.007, "c": -0.018}, "volume_above_measured_percent": -1.1}], "meta-GGAs": [{"method": "LAK", "program": "VASP 6.6.1", "values": {"volume": 8.63, "a": 3.034, "c": 3.247}, "minus_measured": {"volume": 0.08, "a": 0.005, "c": 0.019}, "volume_above_measured_percent": 0.9}, {"method": "MS2", "program": "VASP 6.6.1", "values": {"volume": 8.46, "a": 3.011, "c": 3.234}, "minus_measured": {"volume": -0.09, "a": -0.018, "c": 0.006}, "volume_above_measured_percent": -1.0}, {"method": "revTPSS", "program": "VASP 6.6.1", "values": {"volume": 8.41, "a": 3.02, "c": 3.193}, "minus_measured": {"volume": -0.14, "a": -0.009, "c": -0.035}, "volume_above_measured_percent": -1.7}, {"method": "r²SCAN", "program": "our DFT code", "values": {"volume": 8.51, "a": 3.025, "c": 3.222}, "minus_measured": {"volume": -0.04, "a": -0.004, "c": -0.006}, "volume_above_measured_percent": -0.5, "vCPU_hours": 0.064, "longest_run": "Our DFT code, r²SCAN relaxation (3 atoms, 10,164 k-points, 5 steps): 18 s on 4 vCPUs (AMD EPYC)"}, {"method": "r²SCAN", "program": "VASP 6.6.1", "values": {"volume": 8.51, "a": 3.025, "c": 3.223}, "minus_measured": {"volume": -0.04, "a": -0.004, "c": -0.005}, "volume_above_measured_percent": -0.5}, {"method": "r²SCAN", "program": "ABINIT 10.8.3", "values": {"volume": 8.54, "a": 3.028, "c": 3.228}, "minus_measured": {"volume": -0.01, "a": -0.001, "c": 0.0}, "volume_above_measured_percent": -0.1}, {"method": "r²SCAN+D3", "program": "our DFT code", "values": {"volume": 8.39, "a": 3.012, "c": 3.202}, "minus_measured": {"volume": -0.16, "a": -0.017, "c": -0.026}, "volume_above_measured_percent": -1.9, "vCPU_hours": 0.039, "longest_run": "Our DFT code, r²SCAN+D3 relaxation (3 atoms, 10,164 k-points, 5 steps): 15 s on 4 vCPUs (AMD EPYC)"}, {"method": "r²SCAN+D4", "program": "our DFT code", "values": {"volume": 8.42, "a": 3.017, "c": 3.203}, "minus_measured": {"volume": -0.13, "a": -0.012, "c": -0.025}, "volume_above_measured_percent": -1.6, "vCPU_hours": 0.051, "longest_run": "Our DFT code, r²SCAN+D4 relaxation (3 atoms, 10,164 k-points, 5 steps): 25 s on 4 vCPUs (Intel Xeon)"}, {"method": "r²SCAN+rVV10", "program": "our DFT code", "values": {"volume": 8.48, "a": 3.023, "c": 3.215}, "minus_measured": {"volume": -0.07, "a": -0.006, "c": -0.013}, "volume_above_measured_percent": -0.8, "vCPU_hours": 0.059, "longest_run": "Our DFT code, r²SCAN+rVV10 relaxation (3 atoms, 10,164 k-points, 5 steps): 8 s on 16 vCPUs (AMD EPYC)"}, {"method": "r²SCAN-L", "program": "VASP 6.6.1", "values": {"volume": 8.52, "a": 3.023, "c": 3.229}, "minus_measured": {"volume": -0.03, "a": -0.006, "c": 0.001}, "volume_above_measured_percent": -0.4}, {"method": "SCAN", "program": "VASP 6.6.1", "values": {"volume": 8.46, "a": 3.017, "c": 3.221}, "minus_measured": {"volume": -0.09, "a": -0.012, "c": -0.007}, "volume_above_measured_percent": -1.0}, {"method": "r²SCAN, at 300 K with vibrations", "program": "Our DFT code; the learned potential PET-OMAD; the learned potential PET-MAD; the learned potential PET-OMat", "structure_from": "r²SCAN", "calculation": "quasi-harmonic phonons", "notes": ["Learned potentials only chose its wavevectors and screened its stability."], "values": {"volume": 8.61}, "details": {"volume": "and 8.51 without them"}, "minus_measured": {"volume": 0.06}, "vCPU_hours": 4.6, "longest_run": "Our DFT code, r²SCAN single point (6 atoms, 480 k-points): 22 s on 4 vCPUs (Intel Xeon)"}], "hybrid functionals": [{"method": "B3LYP", "program": "our DFT code", "values": {"volume": 8.57, "a": 3.021, "c": 3.255}, "minus_measured": {"volume": 0.02, "a": -0.008, "c": 0.027}, "volume_above_measured_percent": 0.3, "vCPU_hours": 1.1, "longest_run": "Our DFT code, B3LYP relaxation (3 atoms, 10×10×10 k-mesh, 5 steps): 1.7 min on 16 vCPUs (AMD EPYC)"}, {"method": "HSE06", "program": "our DFT code", "values": {"volume": 8.4, "a": 3.014, "c": 3.202}, "minus_measured": {"volume": -0.15, "a": -0.015, "c": -0.026}, "volume_above_measured_percent": -1.8, "vCPU_hours": 0.66, "longest_run": "Our DFT code, HSE06 relaxation (3 atoms, 10×10×10 k-mesh, 5 steps): 52 s on 16 vCPUs (AMD EPYC)"}, {"method": "HSE06", "program": "VASP 6.6.1", "values": {"volume": 8.38, "a": 3.018, "c": 3.186}, "minus_measured": {"volume": -0.17, "a": -0.011, "c": -0.042}, "volume_above_measured_percent": -2.0}, {"method": "HSE06+D3", "program": "our DFT code", "values": {"volume": 8.09, "a": 2.981, "c": 3.153}, "minus_measured": {"volume": -0.46, "a": -0.048, "c": -0.075}, "volume_above_measured_percent": -5.4, "vCPU_hours": 0.74, "longest_run": "Our DFT code, HSE06+D3 relaxation (3 atoms, 10×10×10 k-mesh, 5 steps): 77 s on 16 vCPUs (AMD EPYC)"}, {"method": "HSEsol", "program": "our DFT code", "values": {"volume": 8.27, "a": 3.003, "c": 3.176}, "minus_measured": {"volume": -0.28, "a": -0.026, "c": -0.052}, "volume_above_measured_percent": -3.3, "vCPU_hours": 1.0, "longest_run": "Our DFT code, HSEsol relaxation (3 atoms, 10×10×10 k-mesh, 5 steps): 2.5 min on 16 vCPUs (AMD EPYC)"}, {"method": "PBE0", "program": "our DFT code", "values": {"volume": 8.38, "a": 3.012, "c": 3.2}, "minus_measured": {"volume": -0.17, "a": -0.017, "c": -0.028}, "volume_above_measured_percent": -1.9, "vCPU_hours": 0.96, "longest_run": "Our DFT code, PBE0 relaxation (3 atoms, 10×10×10 k-mesh, 5 steps): 98 s on 16 vCPUs (AMD EPYC)"}, {"method": "r²SCAN0", "program": "our DFT code", "values": {"volume": 8.36, "a": 3.01, "c": 3.199}, "minus_measured": {"volume": -0.19, "a": -0.019, "c": -0.029}, "volume_above_measured_percent": -2.2, "vCPU_hours": 1.1, "longest_run": "Our DFT code, r²SCAN0 relaxation (3 atoms, 10×10×10 k-mesh, 5 steps): 83 s on 16 vCPUs (AMD EPYC)"}, {"method": "r²SCANh", "program": "our DFT code", "values": {"volume": 8.45, "a": 3.018, "c": 3.214}, "minus_measured": {"volume": -0.1, "a": -0.011, "c": -0.014}, "volume_above_measured_percent": -1.2, "vCPU_hours": 0.84, "longest_run": "Our DFT code, r²SCANh relaxation (3 atoms, 10×10×10 k-mesh, 4 steps): 69 s on 16 vCPUs (AMD EPYC)"}]}, "without_a_value": [{"methods": ["OFR2 in VASP"], "why": "Our set-up doesn't run it."}, {"methods": ["AFQMC on the volume, on r²SCAN in our DFT code"], "why": "Our set-up doesn't run it: As it's set up here, AFQMC walks closed shells at one k-point, so it takes only an insulator without moments, and this crystal isn't one."}]}